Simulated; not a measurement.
{"formula": "CaMgSi2O6", "space_group": "C2/c", "property": "formation and cohesive energy", "units": {"formation energy": "eV per atom", "cohesive energy": "eV per atom"}, "notes": ["A measured enthalpy of formation is usually for about 298 K, and from the elements in their standard states. It includes zero-point motion and the heat that the compound and its elements take up from 0 K, which a calculated formation energy leaves out.", "The measured volume is a single paper's, mostly at room temperature, and other papers' can differ from it by 1 or 2%.", "The starting structure is a measured one from the Crystallography Open Database, with 20 atoms in the primitive cell.", "A method without structure_from relaxed the crystal itself. Its time sums all of its runs on this crystal, with any search of magnetic orders. A method with structure_from starts from that ground state, whose runs its time leaves out, and so does one with relaxed_again_from, which then relaxes the crystal by its own method. Runs on elements and free atoms, which many crystals share, are mostly left out too. Machines differ, so like runs' times can differ severalfold. K-points are counted before symmetry."], "measured": [{"quantity": "enthalpy of formation", "value": -3.318, "conditions": "at 298 K, taken here to be of the form with space group C2/c", "source": "assessed by Robie and Hemingway, U.S. Geological Survey Bulletin 2131, 1995"}, {"quantity": "cohesive energy", "value": 6.14, "conditions": "as an enthalpy, which we made from the first enthalpy of formation above and the elements' measured enthalpies of atomisation at 298 K", "source": "for the elements, Cox et al., CODATA Key Values for Thermodynamics, 1989", "remark": "Vibrations, and the free atoms' spin–orbit coupling, usually put such a value below the cohesive energy that is calculated without them, most of all with light or with heavy elements."}], "calculated": {"the local density approximation": [{"method": "LDA", "program": "our DFT code", "notes": ["Its PAW files were made for PBE, and in tests two programs' LDA formation energies typically differed by 0.01 eV per atom, and by 0.02 in oxides."], "values": {"formation energy": -3.294}, "minus_measured": {"formation energy": 0.024}, "volume_above_measured_percent": -3.5, "vCPU_hours": 0.13, "longest_run": "Our DFT code, LDA relaxation (20 atoms, 45 k-points, 8 steps): 50 s on 4 vCPUs (AMD EPYC)"}], "GGAs": [{"method": "BLYP", "program": "our DFT code", "values": {"formation energy": -3.031}, "minus_measured": {"formation energy": 0.287}, "volume_above_measured_percent": 6.6, "vCPU_hours": 0.16, "longest_run": "Our DFT code, BLYP relaxation (20 atoms, 45 k-points, 13 steps): 81 s on 4 vCPUs (AMD EPYC)"}, {"method": "PBE", "program": "our DFT code", "values": {"formation energy": -2.913}, "minus_measured": {"formation energy": 0.405}, "volume_above_measured_percent": 4.0, "vCPU_hours": 0.11, "longest_run": "Our DFT code, PBE relaxation (20 atoms, 45 k-points, 7 steps): 41 s on 4 vCPUs (AMD EPYC)"}, {"method": "PBEsol", "program": "our DFT code", "values": {"formation energy": -3.006}, "minus_measured": {"formation energy": 0.312}, "volume_above_measured_percent": 0.3, "vCPU_hours": 0.11, "longest_run": "Our DFT code, PBEsol relaxation (20 atoms, 45 k-points, 8 steps): 33 s on 4 vCPUs (AMD EPYC)"}, {"method": "revPBE", "program": "our DFT code", "values": {"formation energy": -2.758}, "minus_measured": {"formation energy": 0.56}, "volume_above_measured_percent": 7.2, "vCPU_hours": 0.11, "longest_run": "Our DFT code, revPBE relaxation (20 atoms, 45 k-points, 9 steps): 39 s on 4 vCPUs (AMD EPYC)"}, {"method": "RPBE", "program": "our DFT code", "values": {"formation energy": -2.743}, "minus_measured": {"formation energy": 0.575}, "volume_above_measured_percent": 8.1, "vCPU_hours": 0.15, "longest_run": "Our DFT code, RPBE relaxation (20 atoms, 45 k-points, 9 steps): 66 s on 4 vCPUs (Intel Xeon)"}], "GGAs with dispersion forces": [{"method": "BEEF-vdW", "program": "VASP 6.6.1", "values": {"formation energy": -2.963}, "minus_measured": {"formation energy": 0.355}, "volume_above_measured_percent": 4.4}, {"method": "optB86b-vdW", "program": "VASP 6.6.1", "values": {"formation energy": -3.1}, "minus_measured": {"formation energy": 0.218}, "volume_above_measured_percent": 1.0}, {"method": "optB88-vdW", "program": "VASP 6.6.1", "values": {"formation energy": -3.178}, "minus_measured": {"formation energy": 0.14}, "volume_above_measured_percent": 1.4}, {"method": "PBE+D3", "program": "our DFT code", "values": {"formation energy": -3.006}, "minus_measured": {"formation energy": 0.312}, "volume_above_measured_percent": 0.8, "vCPU_hours": 0.13, "longest_run": "Our DFT code, PBE+D3 relaxation (20 atoms, 45 k-points, 9 steps): 64 s on 4 vCPUs (AMD EPYC)"}, {"method": "rev-vdW-DF2", "program": "VASP 6.6.1", "values": {"formation energy": -3.089}, "minus_measured": {"formation energy": 0.229}, "volume_above_measured_percent": 1.2}, {"method": "revPBE+D3", "program": "our DFT code", "values": {"formation energy": -2.939}, "minus_measured": {"formation energy": 0.379}, "volume_above_measured_percent": 0.6, "vCPU_hours": 0.14, "longest_run": "Our DFT code, revPBE+D3 relaxation (20 atoms, 45 k-points, 9 steps): 59 s on 4 vCPUs (AMD EPYC)"}, {"method": "rVV10", "program": "VASP 6.6.1", "values": {"formation energy": -3.092}, "minus_measured": {"formation energy": 0.226}, "volume_above_measured_percent": 2.6}, {"method": "vdW-DF-cx", "program": "VASP 6.6.1", "values": {"formation energy": -3.048}, "minus_measured": {"formation energy": 0.27}, "volume_above_measured_percent": 0.7}, {"method": "vdW-DF2", "program": "VASP 6.6.1", "values": {"formation energy": -3.184}, "minus_measured": {"formation energy": 0.134}, "volume_above_measured_percent": 5.8}, {"method": "vdW-DF3-opt2", "program": "VASP 6.6.1", "values": {"formation energy": -3.123}, "minus_measured": {"formation energy": 0.195}, "volume_above_measured_percent": 0.6}], "meta-GGAs": [{"method": "LAK", "program": "VASP 6.6.1", "values": {"formation energy": -3.192}, "minus_measured": {"formation energy": 0.126}, "volume_above_measured_percent": 0.6}, {"method": "MS2", "program": "VASP 6.6.1", "values": {"formation energy": -3.002}, "minus_measured": {"formation energy": 0.316}, "volume_above_measured_percent": -0.1}, {"method": "revTPSS", "program": "VASP 6.6.1", "notes": ["In our tests this functional took one or more elements, which it isn't run on, to energies that seem too low by over 0.1 eV per atom. A compound could do the same."], "values": {"formation energy": -2.99}, "minus_measured": {"formation energy": 0.328}, "volume_above_measured_percent": 1.2}, {"method": "r²SCAN", "program": "our DFT code", "values": {"formation energy": -3.194, "cohesive energy": 6.21}, "minus_measured": {"formation energy": 0.124, "cohesive energy": 0.07}, "volume_above_measured_percent": 0.2, "vCPU_hours": 0.21, "longest_run": "Our DFT code, r²SCAN single point (20 atoms, 45 k-points, spin-polarised): 43 s on 4 vCPUs (Intel Xeon)"}, {"method": "r²SCAN", "program": "VASP 6.6.1", "values": {"formation energy": -3.199, "cohesive energy": 6.2}, "minus_measured": {"formation energy": 0.119, "cohesive energy": 0.06}, "volume_above_measured_percent": -0.1}, {"method": "r²SCAN+D3", "program": "our DFT code", "values": {"formation energy": -3.241}, "minus_measured": {"formation energy": 0.077}, "volume_above_measured_percent": -1.1, "vCPU_hours": 0.21, "longest_run": "Our DFT code, r²SCAN+D3 single point (20 atoms, 45 k-points, spin-polarised): 43 s on 4 vCPUs (Intel Xeon)"}, {"method": "r²SCAN+D4", "program": "our DFT code", "values": {"formation energy": -3.237}, "minus_measured": {"formation energy": 0.081}, "volume_above_measured_percent": -0.7, "vCPU_hours": 0.18, "longest_run": "Our DFT code, r²SCAN+D4 single point (20 atoms, 45 k-points, spin-polarised): 43 s on 4 vCPUs (Intel Xeon)"}, {"method": "r²SCAN+rVV10", "program": "our DFT code", "values": {"formation energy": -3.247, "cohesive energy": 6.32}, "minus_measured": {"formation energy": 0.071, "cohesive energy": 0.18}, "volume_above_measured_percent": -0.9, "vCPU_hours": 0.23, "longest_run": "Our DFT code, r²SCAN+rVV10 single point with band energies (20 atoms, 45 k-points, bands at 6 k-points): 25 s on 4 vCPUs (AMD EPYC)"}, {"method": "SCAN", "program": "VASP 6.6.1", "values": {"formation energy": -3.223}, "minus_measured": {"formation energy": 0.095}, "volume_above_measured_percent": -0.8}], "hybrid functionals": [{"method": "B3LYP", "program": "our DFT code", "values": {"formation energy": -3.187}, "minus_measured": {"formation energy": 0.131}, "volume_above_measured_percent": 3.1, "vCPU_hours": 0.67, "longest_run": "Our DFT code, B3LYP relaxation (20 atoms, 12 k-points, 7 steps): 74 s on 16 vCPUs (AMD EPYC)"}, {"method": "HSE06", "program": "our DFT code", "values": {"formation energy": -3.044}, "minus_measured": {"formation energy": 0.274}, "volume_above_measured_percent": 1.0, "vCPU_hours": 0.74, "longest_run": "Our DFT code, HSE06 relaxation (20 atoms, 12 k-points, 7 steps): 88 s on 16 vCPUs (AMD EPYC)"}, {"method": "HSE06+D3", "program": "our DFT code", "values": {"formation energy": -3.14}, "minus_measured": {"formation energy": 0.178}, "volume_above_measured_percent": -2.3, "vCPU_hours": 0.81, "longest_run": "Our DFT code, HSE06+D3 relaxation (20 atoms, 12 k-points, 5 steps): 85 s on 16 vCPUs (AMD EPYC)"}, {"method": "HSEsol", "program": "our DFT code", "values": {"formation energy": -3.134}, "minus_measured": {"formation energy": 0.184}, "volume_above_measured_percent": -1.6, "vCPU_hours": 0.55, "longest_run": "Our DFT code, HSEsol relaxation (20 atoms, 12 k-points, 5 steps): 49 s on 16 vCPUs (AMD EPYC)"}, {"method": "PBE0", "program": "our DFT code", "values": {"formation energy": -3.056}, "minus_measured": {"formation energy": 0.262}, "volume_above_measured_percent": 0.8, "vCPU_hours": 0.6, "longest_run": "Our DFT code, PBE0 relaxation (20 atoms, 12 k-points, 6 steps): 61 s on 16 vCPUs (AMD EPYC)"}, {"method": "r²SCAN0", "program": "our DFT code", "values": {"formation energy": -3.251}, "minus_measured": {"formation energy": 0.067}, "volume_above_measured_percent": -1.3, "vCPU_hours": 0.7, "longest_run": "Our DFT code, r²SCAN0 relaxation (20 atoms, 12 k-points, 6 steps): 73 s on 16 vCPUs (AMD EPYC)"}, {"method": "r²SCANh", "program": "our DFT code", "values": {"formation energy": -3.218}, "minus_measured": {"formation energy": 0.1}, "volume_above_measured_percent": -0.4, "vCPU_hours": 0.48, "longest_run": "Our DFT code, r²SCAN single point (20 atoms, 45 k-points, spin-polarised): 43 s on 4 vCPUs (Intel Xeon)"}]}, "without_a_value": [{"methods": ["AM05 in VASP"], "why": "It ran, and gave no value of this that we count. Its report says: Elemental O couldn't be calculated in AM05, so there is no formation energy."}, {"methods": ["OFR2 in VASP"], "why": "Our set-up doesn't run it."}]}